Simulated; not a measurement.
{"formula": "Y3Fe5O12", "space_group": "Ia-3d", "property": "cell", "units": {"volume": "Å³ per atom", "a": "Å"}, "notes": ["The measured volume is a single paper's, mostly at room temperature, and other papers' can differ from it by 1 or 2%.", "A calculated cell leaves out zero-point and thermal expansion, unless its method names them.", "The starting structure is a measured one from the Crystallography Open Database, with 80 atoms in the primitive cell.", "The ground states with a U are in r²SCAN+U (U = 2.5 eV on Fe) and PBE+U (U = 3.5 eV on Fe).", "Each ground state has the lowest of a few collinear magnetic orders, which needn't be the real crystal's.", "A method without structure_from relaxed the crystal itself. Its time sums all of its runs on this crystal, with any search of magnetic orders. A method with structure_from starts from that ground state, whose runs its time leaves out, and so does one with relaxed_again_from, which then relaxes the crystal by its own method. Runs on elements and free atoms, which many crystals share, are mostly left out too. Machines differ, so like runs' times can differ severalfold. K-points are counted before symmetry."], "measured": [{"quantity": "volume", "value": 11.84, "conditions": "at an unlisted temperature", "source": "Nakatsuka et al., Acta Crystallographica B, 1995; COD 2101364"}, {"quantity": "a", "value": 12.375, "conditions": "at an unlisted temperature", "source": "Nakatsuka et al., Acta Crystallographica B, 1995; COD 2101364"}], "calculated": {"the local density approximation": [{"method": "LDA", "program": "our DFT code", "values": {"volume": 11.04, "a": 12.087}, "minus_measured": {"volume": -0.8, "a": -0.288}, "volume_above_measured_percent": -6.8, "magnetic_order": "ferrimagnetic", "vCPU_hours": 104, "longest_run": "Our DFT code, LDA single point (160 atoms, 16 k-points, spin-polarised, light settings): 39 min on 16 vCPUs (AMD EPYC)"}], "GGAs": [{"method": "BLYP", "program": "our DFT code", "values": {"volume": 12.34, "a": 12.546}, "minus_measured": {"volume": 0.5, "a": 0.171}, "volume_above_measured_percent": 4.2, "magnetic_order": "ferrimagnetic", "vCPU_hours": 281, "longest_run": "Our DFT code, BLYP relaxation (80 atoms, 4×4×4 k-mesh, spin-polarised, 6 steps): 1.7 h on 32 vCPUs (AMD EPYC)"}, {"method": "PBE", "program": "VASP 6.6.1", "values": {"volume": 11.96, "a": 12.416}, "minus_measured": {"volume": 0.12, "a": 0.041}, "volume_above_measured_percent": 1.0, "magnetic_order": "ferrimagnetic, undecided"}, {"method": "PBE", "program": "our DFT code", "values": {"volume": 11.96, "a": 12.414}, "minus_measured": {"volume": 0.12, "a": 0.039}, "volume_above_measured_percent": 1.0, "magnetic_order": "ferrimagnetic", "vCPU_hours": 80, "longest_run": "Our DFT code, PBE single point (80 atoms, 3×3×3 k-mesh, spin-polarised, light settings): 19 min on 32 vCPUs (Intel Xeon)"}, {"method": "PBEsol", "program": "our DFT code", "values": {"volume": 11.47, "a": 12.242}, "minus_measured": {"volume": -0.37, "a": -0.133}, "volume_above_measured_percent": -3.2, "magnetic_order": "ferrimagnetic", "vCPU_hours": 286, "longest_run": "Our DFT code, PBEsol single point (160 atoms, 16 k-points, spin-polarised, light settings): 2.6 h on 32 vCPUs (Intel Xeon)"}, {"method": "PBEsol", "program": "VASP 6.6.1", "values": {"volume": 11.47, "a": 12.244}, "minus_measured": {"volume": -0.37, "a": -0.131}, "volume_above_measured_percent": -3.1, "magnetic_order": "ferrimagnetic, undecided"}, {"method": "revPBE", "program": "our DFT code", "values": {"volume": 12.24, "a": 12.511}, "minus_measured": {"volume": 0.4, "a": 0.136}, "volume_above_measured_percent": 3.3, "magnetic_order": "ferrimagnetic", "vCPU_hours": 178, "longest_run": "Our DFT code, revPBE relaxation (160 atoms, 16 k-points, spin-polarised, 11 steps): 7.5 h on 16 vCPUs (Intel Xeon)"}, {"method": "RPBE", "program": "our DFT code", "values": {"volume": 12.34, "a": 12.547}, "minus_measured": {"volume": 0.5, "a": 0.172}, "volume_above_measured_percent": 4.2, "magnetic_order": "ferrimagnetic", "vCPU_hours": 232, "longest_run": "Our DFT code, RPBE relaxation (160 atoms, 16 k-points, spin-polarised, 11 steps): 10 h on 16 vCPUs (Intel Xeon)"}], "GGAs with dispersion forces": [{"method": "BEEF-vdW", "program": "VASP 6.6.1", "values": {"volume": 12.16, "a": 12.483}, "minus_measured": {"volume": 0.32, "a": 0.108}, "volume_above_measured_percent": 2.6, "magnetic_order": "ferrimagnetic, undecided"}, {"method": "PBE+D3", "program": "our DFT code", "values": {"volume": 11.75, "a": 12.343}, "minus_measured": {"volume": -0.09, "a": -0.032}, "volume_above_measured_percent": -0.8, "magnetic_order": "ferrimagnetic", "vCPU_hours": 222, "longest_run": "Our DFT code, PBE+D3 relaxation (80 atoms, 3×3×3 k-mesh, spin-polarised, 8 steps): 91 min on 32 vCPUs (Intel Xeon)"}, {"method": "rev-vdW-DF2", "program": "VASP 6.6.1", "values": {"volume": 11.72, "a": 12.331}, "minus_measured": {"volume": -0.12, "a": -0.044}, "volume_above_measured_percent": -1.1, "magnetic_order": "ferrimagnetic, undecided"}, {"method": "revPBE+D3", "program": "our DFT code", "values": {"volume": 11.82, "a": 12.365}, "minus_measured": {"volume": -0.02, "a": -0.01}, "volume_above_measured_percent": -0.2, "magnetic_order": "ferrimagnetic", "vCPU_hours": 129, "longest_run": "Our DFT code, revPBE+D3 relaxation (160 atoms, 16 k-points, spin-polarised, 9 steps): 3.8 h on 16 vCPUs (Intel Xeon)"}, {"method": "rVV10", "program": "VASP 6.6.1", "values": {"volume": 12.03, "a": 12.438}, "minus_measured": {"volume": 0.19, "a": 0.063}, "volume_above_measured_percent": 1.5, "magnetic_order": "ferrimagnetic, undecided"}, {"method": "vdW-DF2", "program": "VASP 6.6.1", "values": {"volume": 12.56, "a": 12.62}, "minus_measured": {"volume": 0.72, "a": 0.245}, "volume_above_measured_percent": 6.1, "magnetic_order": "ferrimagnetic, undecided"}], "meta-GGAs": [{"method": "LAK", "program": "VASP 6.6.1", "values": {"volume": 12.15, "a": 12.481}, "minus_measured": {"volume": 0.31, "a": 0.106}, "volume_above_measured_percent": 2.6, "magnetic_order": "ferrimagnetic, undecided"}, {"method": "r²SCAN", "program": "our DFT code", "values": {"volume": 11.78, "a": 12.353}, "minus_measured": {"volume": -0.06, "a": -0.022}, "volume_above_measured_percent": -0.5, "magnetic_order": "ferrimagnetic", "vCPU_hours": 57, "longest_run": "Our DFT code, r²SCAN single point (80 atoms, 3×3×3 k-mesh, spin-polarised, light settings): 8.5 min on 16 vCPUs (Intel Xeon)"}, {"method": "r²SCAN", "program": "VASP 6.6.1", "values": {"volume": 11.96, "a": 12.414}, "minus_measured": {"volume": 0.12, "a": 0.039}, "volume_above_measured_percent": 0.9, "magnetic_order": "ferrimagnetic, undecided"}, {"method": "r²SCAN+D3", "program": "our DFT code", "values": {"volume": 11.69, "a": 12.323}, "minus_measured": {"volume": -0.15, "a": -0.052}, "volume_above_measured_percent": -1.3, "magnetic_order": "ferrimagnetic", "vCPU_hours": 59, "longest_run": "Our DFT code, r²SCAN+D3 single point (160 atoms, 8 k-points, spin-polarised, light settings): 10 min on 16 vCPUs (Intel Xeon)"}, {"method": "r²SCAN+D4", "program": "our DFT code", "values": {"volume": 11.7, "a": 12.324}, "minus_measured": {"volume": -0.14, "a": -0.051}, "volume_above_measured_percent": -1.2, "magnetic_order": "ferrimagnetic", "vCPU_hours": 58, "longest_run": "Our DFT code, r²SCAN+D4 single point (80 atoms, 3×3×3 k-mesh, spin-polarised, light settings): 10 min on 16 vCPUs (Intel Xeon)"}, {"method": "r²SCAN+rVV10", "program": "our DFT code", "values": {"volume": 11.68, "a": 12.317}, "minus_measured": {"volume": -0.16, "a": -0.058}, "volume_above_measured_percent": -1.4, "magnetic_order": "ferrimagnetic", "vCPU_hours": 58, "longest_run": "Our DFT code, r²SCAN+rVV10 single point (80 atoms, 3×3×3 k-mesh, spin-polarised, light settings): 9.7 min on 16 vCPUs (Intel Xeon)"}], "functionals with a Hubbard U": [{"method": "PBE+U", "program": "our DFT code", "values": {"volume": 12.19, "a": 12.493}, "minus_measured": {"volume": 0.35, "a": 0.118}, "volume_above_measured_percent": 2.9, "magnetic_order": "ferrimagnetic", "vCPU_hours": 23, "longest_run": "Our DFT code, PBE+U relaxation (80 atoms, 3×3×3 k-mesh, spin-polarised, 5 steps): 5.3 min on 16 vCPUs (Intel Xeon)"}, {"method": "r²SCAN+U", "program": "our DFT code", "values": {"volume": 11.9, "a": 12.394}, "minus_measured": {"volume": 0.06, "a": 0.019}, "volume_above_measured_percent": 0.5, "magnetic_order": "ferrimagnetic", "vCPU_hours": 15, "H100_GPU_hours": 0.095, "longest_run": "Our DFT code, r²SCAN+U single point (80 atoms, 2×2×2 k-mesh, spin-polarised, light settings): 5.2 min on 4 vCPUs (Intel Xeon Platinum 8488C)"}], "hybrid functionals": [{"method": "B3LYP", "program": "our DFT code", "values": {"volume": 12.12, "a": 12.469}, "minus_measured": {"volume": 0.28, "a": 0.094}, "volume_above_measured_percent": 2.3, "magnetic_order": "ferrimagnetic, undecided", "vCPU_hours": 120, "longest_run": "Our DFT code, B3LYP relaxation (80 atoms, 2 k-points, spin-polarised, 5 steps): 30 min on 32 vCPUs (Intel Xeon)"}, {"method": "HSE06", "program": "our DFT code", "values": {"volume": 11.82, "a": 12.366}, "minus_measured": {"volume": -0.02, "a": -0.009}, "volume_above_measured_percent": -0.2, "magnetic_order": "ferrimagnetic, undecided", "vCPU_hours": 125, "longest_run": "Our DFT code, HSE06 relaxation (80 atoms, 2 k-points, spin-polarised, 5 steps): 40 min on 32 vCPUs (Intel Xeon)"}, {"method": "HSE06+D3", "program": "our DFT code", "values": {"volume": 11.59, "a": 12.287}, "minus_measured": {"volume": -0.25, "a": -0.088}, "volume_above_measured_percent": -2.1, "magnetic_order": "ferrimagnetic, undecided", "vCPU_hours": 123, "longest_run": "Our DFT code, HSE06+D3 relaxation (80 atoms, 2 k-points, spin-polarised, 4 steps): 28 min on 32 vCPUs (Intel Xeon)"}, {"method": "HSEsol", "program": "our DFT code", "values": {"volume": 11.51, "a": 12.258}, "minus_measured": {"volume": -0.33, "a": -0.117}, "volume_above_measured_percent": -2.8, "magnetic_order": "ferrimagnetic, undecided", "vCPU_hours": 123, "longest_run": "Our DFT code, HSEsol relaxation (80 atoms, 2 k-points, spin-polarised, 5 steps): 35 min on 32 vCPUs (Intel Xeon)"}, {"method": "PBE0", "program": "our DFT code", "values": {"volume": 11.82, "a": 12.367}, "minus_measured": {"volume": -0.02, "a": -0.008}, "volume_above_measured_percent": -0.2, "magnetic_order": "ferrimagnetic, undecided", "vCPU_hours": 126, "longest_run": "Our DFT code, PBE0 relaxation (80 atoms, 2 k-points, spin-polarised, 4 steps): 32 min on 32 vCPUs (Intel Xeon)"}, {"method": "r²SCAN0", "program": "our DFT code", "values": {"volume": 11.71, "a": 12.326}, "minus_measured": {"volume": -0.13, "a": -0.049}, "volume_above_measured_percent": -1.2, "magnetic_order": "ferrimagnetic, undecided", "vCPU_hours": 121, "longest_run": "Our DFT code, r²SCAN0 relaxation (80 atoms, 2 k-points, spin-polarised, 5 steps): 38 min on 32 vCPUs (Intel Xeon)"}, {"method": "r²SCANh", "program": "our DFT code", "values": {"volume": 11.76, "a": 12.345}, "minus_measured": {"volume": -0.08, "a": -0.03}, "volume_above_measured_percent": -0.7, "magnetic_order": "ferrimagnetic, undecided", "vCPU_hours": 109, "longest_run": "Our DFT code, r²SCANh relaxation (80 atoms, 2 k-points, spin-polarised, 4 steps): 29 min on 32 vCPUs (Intel Xeon)"}]}, "without_a_value": [{"methods": ["AM05 in VASP"], "why": "Our set-up doesn't run it."}, {"methods": ["optB86b-vdW in VASP"]}, {"methods": ["optB88-vdW in VASP"], "why": "Our set-up doesn't run it."}, {"methods": ["vdW-DF-cx in VASP", "vdW-DF3-opt2 in VASP", "r²SCAN in ABINIT", "revTPSS in VASP"], "why": "It gave no result. It was stopped before it finished."}, {"methods": ["SCAN in VASP"], "why": "Our set-up doesn't run it."}, {"methods": ["r²SCAN-L in VASP"], "why": "Our set-up doesn't run it."}, {"methods": ["OFR2 in VASP"], "why": "Our set-up doesn't run it."}]}